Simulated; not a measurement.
{"formula": "AgCl", "space_group": "Fm-3m", "property": "cell", "units": {"volume": "Å³ per atom", "a": "Å"}, "notes": ["The measured volume is a single paper's, mostly at room temperature, and other papers' can differ from it by 1 or 2%.", "A calculated cell leaves out zero-point and thermal expansion, unless its method names them.", "The starting structure is a measured one from the Crystallography Open Database, with 2 atoms in the primitive cell.", "A method without structure_from relaxed the crystal itself. Its time sums all of its runs on this crystal, with any search of magnetic orders. A method with structure_from starts from that ground state, whose runs its time leaves out, and so does one with relaxed_again_from, which then relaxes the crystal by its own method. Runs on elements and free atoms, which many crystals share, are mostly left out too. Machines differ, so like runs' times can differ severalfold. K-points are counted before symmetry."], "measured": [{"quantity": "volume", "value": 21.32, "conditions": "at an unlisted temperature", "source": "Hull and Keen, Physical Review B, 1999; COD 9011666"}, {"quantity": "a", "value": 5.546, "conditions": "at an unlisted temperature", "source": "Hull and Keen, Physical Review B, 1999; COD 9011666"}], "calculated": {"learned potentials": [{"method": "MACE-MPA-0 (a learned potential that was trained on PBE), at its own relaxed structure and not DFT's", "program": "UPET 0.3.1; MACE 0.3.16; ASE 3.30", "calculation": "a look by learned potentials", "values": {"volume": 22.26}, "minus_measured": {"volume": 0.94}, "vCPU_hours": 0.27, "longest_run": "The learned potentials MACE-MPA-0, PET-MAD, PET-OMat and PET-OMATPES, relaxation in each (11 atoms): 39 s on 4 vCPUs (AMD EPYC)", "time_is_shared_with": ["PET-MAD", "PET-OMATPES", "PET-OMat"]}, {"method": "PET-MAD (a learned potential that was trained on r²SCAN), at its own relaxed structure and not DFT's", "program": "UPET 0.3.1; MACE 0.3.16; ASE 3.30", "calculation": "a look by learned potentials", "values": {"volume": 21.45}, "minus_measured": {"volume": 0.13}, "vCPU_hours": 0.27, "longest_run": "The learned potentials MACE-MPA-0, PET-MAD, PET-OMat and PET-OMATPES, relaxation in each (11 atoms): 39 s on 4 vCPUs (AMD EPYC)", "time_is_shared_with": ["PET-OMATPES", "PET-OMat", "MACE-MPA-0"]}, {"method": "PET-OMat (a learned potential that was trained on PBE), at its own relaxed structure and not DFT's", "program": "UPET 0.3.1; MACE 0.3.16; ASE 3.30", "calculation": "a look by learned potentials", "values": {"volume": 21.98}, "minus_measured": {"volume": 0.66}, "vCPU_hours": 0.27, "longest_run": "The learned potentials MACE-MPA-0, PET-MAD, PET-OMat and PET-OMATPES, relaxation in each (11 atoms): 39 s on 4 vCPUs (AMD EPYC)", "time_is_shared_with": ["PET-MAD", "PET-OMATPES", "MACE-MPA-0"]}, {"method": "PET-OMATPES (a learned potential that was trained on r²SCAN), at its own relaxed structure and not DFT's", "program": "UPET 0.3.1; MACE 0.3.16; ASE 3.30", "calculation": "a look by learned potentials", "values": {"volume": 21.33}, "minus_measured": {"volume": 0.01}, "vCPU_hours": 0.27, "longest_run": "The learned potentials MACE-MPA-0, PET-MAD, PET-OMat and PET-OMATPES, relaxation in each (11 atoms): 39 s on 4 vCPUs (AMD EPYC)", "time_is_shared_with": ["PET-MAD", "PET-OMat", "MACE-MPA-0"]}], "the local density approximation": [{"method": "LDA", "program": "our DFT code", "values": {"volume": 19.19, "a": 5.354}, "minus_measured": {"volume": -2.13, "a": -0.192}, "volume_above_measured_percent": -10.0, "vCPU_hours": 0.029, "longest_run": "Our DFT code, LDA relaxation (2 atoms, 432 k-points, 5 steps): 7 s on 4 vCPUs (Intel Xeon)"}], "GGAs": [{"method": "AM05", "program": "VASP 6.6.1", "values": {"volume": 20.62, "a": 5.484}, "minus_measured": {"volume": -0.7, "a": -0.062}, "volume_above_measured_percent": -3.3}, {"method": "BLYP", "program": "our DFT code", "values": {"volume": 23.88, "a": 5.759}, "minus_measured": {"volume": 2.56, "a": 0.213}, "volume_above_measured_percent": 12.0, "vCPU_hours": 0.031, "longest_run": "Our DFT code, BLYP relaxation (2 atoms, 432 k-points, 5 steps): 6 s on 4 vCPUs (Intel Xeon)"}, {"method": "PBE", "program": "VASP 6.6.1", "values": {"volume": 22.08, "a": 5.611}, "minus_measured": {"volume": 0.76, "a": 0.065}, "volume_above_measured_percent": 3.6}, {"method": "PBE", "program": "our DFT code", "values": {"volume": 22.09, "a": 5.612}, "minus_measured": {"volume": 0.77, "a": 0.066}, "volume_above_measured_percent": 3.6, "vCPU_hours": 0.019, "longest_run": "Our DFT code, PBE single point with band energies (2 atoms, 8×8×8 k-mesh, bands at 108 k-points): 4 s on 4 vCPUs (Intel Xeon)"}, {"method": "PBEsol", "program": "our DFT code", "values": {"volume": 20.21, "a": 5.448}, "minus_measured": {"volume": -1.11, "a": -0.098}, "volume_above_measured_percent": -5.2, "vCPU_hours": 0.029, "longest_run": "Our DFT code, PBEsol relaxation (2 atoms, 432 k-points, 5 steps): 6 s on 4 vCPUs (Intel Xeon)"}, {"method": "PBEsol", "program": "VASP 6.6.1", "values": {"volume": 20.24, "a": 5.45}, "minus_measured": {"volume": -1.08, "a": -0.096}, "volume_above_measured_percent": -5.1}, {"method": "revPBE", "program": "our DFT code", "values": {"volume": 23.42, "a": 5.722}, "minus_measured": {"volume": 2.1, "a": 0.176}, "volume_above_measured_percent": 9.8, "vCPU_hours": 0.031, "longest_run": "Our DFT code, revPBE relaxation (2 atoms, 6×6×6 k-mesh, 6 steps): 9 s on 4 vCPUs (Intel Xeon)"}, {"method": "RPBE", "program": "our DFT code", "values": {"volume": 23.98, "a": 5.768}, "minus_measured": {"volume": 2.66, "a": 0.222}, "volume_above_measured_percent": 12.5, "vCPU_hours": 0.029, "longest_run": "Our DFT code, RPBE single point with band energies (2 atoms, 6×6×6 k-mesh, bands at 15 k-points): 8 s on 4 vCPUs (Intel Xeon)"}], "GGAs with dispersion forces": [{"method": "BEEF-vdW", "program": "VASP 6.6.1", "values": {"volume": 23.18, "a": 5.702}, "minus_measured": {"volume": 1.86, "a": 0.156}, "volume_above_measured_percent": 8.7}, {"method": "optB86b-vdW", "program": "VASP 6.6.1", "values": {"volume": 21.03, "a": 5.52}, "minus_measured": {"volume": -0.29, "a": -0.026}, "volume_above_measured_percent": -1.4}, {"method": "optB88-vdW", "program": "VASP 6.6.1", "values": {"volume": 21.55, "a": 5.566}, "minus_measured": {"volume": 0.23, "a": 0.02}, "volume_above_measured_percent": 1.1}, {"method": "PBE+D3", "program": "our DFT code", "values": {"volume": 20.92, "a": 5.511}, "minus_measured": {"volume": -0.4, "a": -0.035}, "volume_above_measured_percent": -1.9, "vCPU_hours": 0.02, "longest_run": "Our DFT code, PBE+D3 single point (4 atoms, 256 k-points, spin-polarised, light settings): 3 s on 4 vCPUs (AMD EPYC)"}, {"method": "rev-vdW-DF2", "program": "VASP 6.6.1", "values": {"volume": 21.16, "a": 5.532}, "minus_measured": {"volume": -0.16, "a": -0.014}, "volume_above_measured_percent": -0.8}, {"method": "revPBE+D3", "program": "our DFT code", "values": {"volume": 20.85, "a": 5.505}, "minus_measured": {"volume": -0.47, "a": -0.041}, "volume_above_measured_percent": -2.2, "vCPU_hours": 0.034, "longest_run": "Our DFT code, revPBE+D3 single point with band energies (2 atoms, 6×6×6 k-mesh, bands at 15 k-points): 7 s on 4 vCPUs (Intel Xeon)"}, {"method": "rVV10", "program": "VASP 6.6.1", "values": {"volume": 21.85, "a": 5.592}, "minus_measured": {"volume": 0.53, "a": 0.046}, "volume_above_measured_percent": 2.5}, {"method": "vdW-DF-cx", "program": "VASP 6.6.1", "values": {"volume": 20.58, "a": 5.481}, "minus_measured": {"volume": -0.74, "a": -0.065}, "volume_above_measured_percent": -3.5}, {"method": "vdW-DF2", "program": "VASP 6.6.1", "values": {"volume": 24.2, "a": 5.785}, "minus_measured": {"volume": 2.88, "a": 0.239}, "volume_above_measured_percent": 13.5}, {"method": "vdW-DF3-opt2", "program": "VASP 6.6.1", "values": {"volume": 20.93, "a": 5.512}, "minus_measured": {"volume": -0.39, "a": -0.034}, "volume_above_measured_percent": -1.9}], "meta-GGAs": [{"method": "LAK", "program": "VASP 6.6.1", "values": {"volume": 22.92, "a": 5.681}, "minus_measured": {"volume": 1.6, "a": 0.135}, "volume_above_measured_percent": 7.5}, {"method": "MS2", "program": "VASP 6.6.1", "values": {"volume": 21.21, "a": 5.536}, "minus_measured": {"volume": -0.11, "a": -0.01}, "volume_above_measured_percent": -0.5}, {"method": "revTPSS", "program": "VASP 6.6.1", "values": {"volume": 21.1, "a": 5.527}, "minus_measured": {"volume": -0.22, "a": -0.019}, "volume_above_measured_percent": -1.0}, {"method": "r²SCAN", "program": "our DFT code", "values": {"volume": 21.32, "a": 5.545}, "minus_measured": {"volume": 0.0, "a": -0.001}, "volume_above_measured_percent": 0.0, "vCPU_hours": 0.029, "longest_run": "Our DFT code, r²SCAN single point with band energies (2 atoms, 6×6×6 k-mesh, bands at 68 k-points): 4 s on 4 vCPUs (Intel Xeon)"}, {"method": "r²SCAN", "program": "VASP 6.6.1", "values": {"volume": 21.33, "a": 5.546}, "minus_measured": {"volume": 0.01, "a": 0.0}, "volume_above_measured_percent": 0.0}, {"method": "r²SCAN", "program": "ABINIT 10.8.3", "values": {"volume": 21.34, "a": 5.548}, "minus_measured": {"volume": 0.02, "a": 0.002}, "volume_above_measured_percent": 0.1}, {"method": "r²SCAN+D3", "program": "our DFT code", "values": {"volume": 20.84, "a": 5.503}, "minus_measured": {"volume": -0.48, "a": -0.043}, "volume_above_measured_percent": -2.3, "vCPU_hours": 0.033, "longest_run": "Our DFT code, r²SCAN+D3 relaxation (2 atoms, 6×6×6 k-mesh, 4 steps): 6 s on 4 vCPUs (Intel Xeon)"}, {"method": "r²SCAN+D4", "program": "our DFT code", "values": {"volume": 20.97, "a": 5.515}, "minus_measured": {"volume": -0.35, "a": -0.031}, "volume_above_measured_percent": -1.7, "vCPU_hours": 0.036, "longest_run": "Our DFT code, r²SCAN+D4 relaxation (2 atoms, 6×6×6 k-mesh, 4 steps): 6 s on 4 vCPUs (Intel Xeon)"}, {"method": "r²SCAN+rVV10", "program": "our DFT code", "values": {"volume": 20.79, "a": 5.499}, "minus_measured": {"volume": -0.53, "a": -0.047}, "volume_above_measured_percent": -2.5, "vCPU_hours": 0.061, "longest_run": "Our DFT code, r²SCAN+rVV10 relaxation (2 atoms, 6×6×6 k-mesh, 6 steps): 19 s on 4 vCPUs (Intel Xeon)"}, {"method": "r²SCAN-L", "program": "VASP 6.6.1", "values": {"volume": 21.65, "a": 5.574}, "minus_measured": {"volume": 0.33, "a": 0.028}, "volume_above_measured_percent": 1.5}, {"method": "SCAN", "program": "VASP 6.6.1", "values": {"volume": 21.12, "a": 5.528}, "minus_measured": {"volume": -0.2, "a": -0.018}, "volume_above_measured_percent": -1.0}, {"method": "r²SCAN, at 300 K with vibrations", "program": "Our DFT code; the learned potential PET-OMAD; the learned potential PET-MAD; the learned potential PET-OMat", "structure_from": "r²SCAN", "calculation": "quasi-harmonic phonons", "notes": ["Learned potentials only chose its wavevectors and screened its stability."], "values": {"volume": 21.89}, "details": {"volume": "and 21.32 without them"}, "minus_measured": {"volume": 0.57}, "vCPU_hours": 2.9, "longest_run": "Our DFT code, r²SCAN single point (12 atoms, 96 k-points): 2.9 min on 4 vCPUs (Intel Xeon)"}], "hybrid functionals": [{"method": "B3LYP", "program": "our DFT code", "values": {"volume": 23.37, "a": 5.718}, "minus_measured": {"volume": 2.05, "a": 0.172}, "volume_above_measured_percent": 9.6, "vCPU_hours": 0.093, "longest_run": "Our DFT code, B3LYP relaxation (2 atoms, 5×5×5 k-mesh, 4 steps): 10 s on 16 vCPUs (Intel Xeon)"}, {"method": "HSE06", "program": "our DFT code", "values": {"volume": 22.02, "a": 5.606}, "minus_measured": {"volume": 0.7, "a": 0.06}, "volume_above_measured_percent": 3.3, "vCPU_hours": 0.22, "longest_run": "Our DFT code, HSE06 relaxation (2 atoms, 5×5×5 k-mesh, 3 steps): 35 s on 16 vCPUs (Intel Xeon)"}, {"method": "HSE06", "program": "VASP 6.6.1", "values": {"volume": 22.11, "a": 5.613}, "minus_measured": {"volume": 0.79, "a": 0.067}, "volume_above_measured_percent": 3.7}, {"method": "HSE06+D3", "program": "our DFT code", "values": {"volume": 20.69, "a": 5.491}, "minus_measured": {"volume": -0.63, "a": -0.055}, "volume_above_measured_percent": -3.0, "vCPU_hours": 0.24, "longest_run": "Our DFT code, r²SCAN+rVV10 relaxation (2 atoms, 6×6×6 k-mesh, 6 steps): 19 s on 4 vCPUs (Intel Xeon)"}, {"method": "HSEsol", "program": "our DFT code", "values": {"volume": 20.6, "a": 5.483}, "minus_measured": {"volume": -0.72, "a": -0.063}, "volume_above_measured_percent": -3.4, "vCPU_hours": 0.27, "longest_run": "Our DFT code, HSEsol relaxation (2 atoms, 5×5×5 k-mesh, 4 steps): 44 s on 16 vCPUs (Intel Xeon)"}, {"method": "PBE0", "program": "our DFT code", "values": {"volume": 21.96, "a": 5.601}, "minus_measured": {"volume": 0.64, "a": 0.055}, "volume_above_measured_percent": 3.0, "vCPU_hours": 0.48, "longest_run": "Our DFT code, PBE0 single point with band energies (2 atoms, 7×7×7 k-mesh, bands at 2 k-points): 78 s on 16 vCPUs (Intel Xeon)"}, {"method": "r²SCAN0", "program": "our DFT code", "values": {"volume": 21.5, "a": 5.561}, "minus_measured": {"volume": 0.18, "a": 0.015}, "volume_above_measured_percent": 0.8, "vCPU_hours": 0.22, "longest_run": "Our DFT code, r²SCAN0 relaxation (2 atoms, 5×5×5 k-mesh, 3 steps): 36 s on 16 vCPUs (Intel Xeon)"}, {"method": "r²SCANh", "program": "our DFT code", "values": {"volume": 21.4, "a": 5.552}, "minus_measured": {"volume": 0.08, "a": 0.006}, "volume_above_measured_percent": 0.3, "vCPU_hours": 0.2, "longest_run": "Our DFT code, r²SCANh relaxation (2 atoms, 5×5×5 k-mesh, 3 steps): 33 s on 16 vCPUs (Intel Xeon)"}], "quantum Monte Carlo and coupled clusters": [{"method": "AFQMC", "program": "Our DFT code; VASP 6.6.1", "structure_from": "r²SCAN", "calculation": "AFQMC on the volume", "qualified_as": {"volume": "in a supercell of 8 atoms, carried to the infinite crystal by the RPA"}, "uncertainty_of_the_calculation": {"volume": 0.44}, "notes": ["Our DFT code calculated the energy by auxiliary-field quantum Monte Carlo (AFQMC) at 19.29, 21.32 and 23.56 Å³ per atom, in a supercell of 8 atoms at one k-point, with a basis made from PBEsol's orbitals. VASP carried it to the infinite crystal by the random-phase approximation (RPA) on Hartree–Fock orbitals."], "values": {"volume": 21.27}, "minus_measured": {"volume": -0.05}}]}, "without_a_value": [{"methods": ["OFR2 in VASP"], "why": "Our set-up doesn't run it."}]}